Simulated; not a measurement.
{"formula": "ZnCO3", "space_group": "R-3c", "property": "heat capacity and entropy", "units": {"heat capacity": "J/(K·mol of atoms)", "standard entropy": "J/(K·mol of atoms)"}, "notes": ["A measured heat capacity is at constant pressure, and so tends to lie above one at constant volume. It also includes any share of the spins and of the conduction electrons.", "A measured entropy includes any share of the spins and of the conduction electrons, and what expansion adds, which a value at a fixed volume leaves out.", "The starting structure is a measured one from the Crystallography Open Database, with 10 atoms in the primitive cell.", "A method without structure_from relaxed the crystal itself. Its time sums all of its runs on this crystal, with any search of magnetic orders. A method with structure_from starts from that ground state, whose runs its time leaves out, and so does one with relaxed_again_from, which then relaxes the crystal by its own method. Runs on elements and free atoms, which many crystals share, are mostly left out too. Machines differ, so like runs' times can differ severalfold. K-points are counted before symmetry."], "measured": [{"quantity": "heat capacity", "value": 16.01, "conditions": "at 298 K", "source": "assessed by Robie and Hemingway, U.S. Geological Survey Bulletin 2131, 1995"}, {"quantity": "standard entropy", "value": 16.24, "conditions": "at 298.15 K", "source": "assessed by Robie and Hemingway, U.S. Geological Survey Bulletin 2131, 1995"}], "calculated": {"learned potentials": [{"method": "PET-MAD, quasi-harmonic to first order, at constant pressure, on a structure that the potential relaxed and DFT didn't, at 300 K", "program": "the learned potential PET-MAD", "relaxed_again_from": "r²SCAN", "calculation": "quasi-harmonic phonons in a learned potential", "values": {"heat capacity": 16.1}, "minus_measured": {"heat capacity": 0.1}, "vCPU_hours": 0.16, "longest_run": "The learned potential PET-MAD, relaxation, and quasi-harmonic phonons in supercells (10-atom unit cell): 2.1 min on 4 vCPUs (AMD EPYC)"}, {"method": "PET-OMAD, quasi-harmonic to first order, at constant pressure, on a structure that the potential relaxed and DFT didn't, at 300 K", "program": "the learned potential PET-OMAD", "relaxed_again_from": "r²SCAN", "calculation": "quasi-harmonic phonons in a learned potential", "values": {"heat capacity": 16.0}, "minus_measured": {"heat capacity": 0.0}, "vCPU_hours": 0.09, "longest_run": "The learned potential PET-OMAD, relaxation, and quasi-harmonic phonons in supercells (10-atom unit cell): 67 s on 4 vCPUs (AMD EPYC)"}, {"method": "PET-OMat, quasi-harmonic to first order, at constant pressure, on a structure that the potential relaxed and DFT didn't, at 300 K", "program": "the learned potential PET-OMat", "relaxed_again_from": "r²SCAN", "calculation": "quasi-harmonic phonons in a learned potential", "values": {"heat capacity": 16.5}, "minus_measured": {"heat capacity": 0.5}, "vCPU_hours": 0.094, "longest_run": "The learned potential PET-OMat, relaxation, and quasi-harmonic phonons in supercells (10-atom unit cell): 71 s on 4 vCPUs (AMD EPYC)"}], "GGAs": [{"method": "PBEsol, quasi-harmonic to first order, at constant pressure, with the electrons' part, if any, at 300 K, on the crystal relaxed again in that", "program": "The DFT code; the learned potential PET-OMAD; the learned potential PET-MAD; the learned potential PET-OMat", "relaxed_again_from": "r²SCAN", "calculation": "quasi-harmonic phonons", "notes": ["Learned potentials only chose its wavevectors and screened its stability."], "values": {"heat capacity": 16.0}, "minus_measured": {"heat capacity": 0.0}, "vCPU_hours": 0.41, "longest_run": "PBEsol single point (20 atoms, 60 k-points): 10 s on 4 vCPUs (AMD EPYC)"}], "meta-GGAs": [{"method": "r²SCAN, quasi-harmonic to first order, at constant pressure, with the electrons' part, if any, at 300 K", "program": "The DFT code; the learned potential PET-OMAD; the learned potential PET-MAD; the learned potential PET-OMat", "structure_from": "r²SCAN", "calculation": "quasi-harmonic phonons", "notes": ["Learned potentials only chose its wavevectors and screened its stability."], "values": {"heat capacity": 15.8}, "minus_measured": {"heat capacity": -0.2}, "vCPU_hours": 0.72, "longest_run": "r²SCAN single point (20 atoms, 60 k-points): 26 s on 4 vCPUs (AMD EPYC)"}]}}